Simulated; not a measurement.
{"formula": "PdPb2", "space_group": "I4/mcm", "property": "Sommerfeld coefficient", "units": {"Sommerfeld coefficient": "mJ/(mol K²)"}, "notes": ["A measured coefficient includes the enhancement of the electrons' mass by phonons and by spin fluctuations.", "The measured volume is a single paper's, mostly at room temperature, and other papers' can differ from it by 1 or 2%.", "A value from a ground state's bands leaves out spin–orbit coupling.", "The starting structure is a measured one from the Crystallography Open Database, with 6 atoms in the primitive cell.", "A method without structure_from relaxed the crystal itself. Its time sums all of its runs on this crystal, with any search of magnetic orders. A method with structure_from starts from that ground state, whose runs its time leaves out, and so does one with relaxed_again_from, which then relaxes the crystal by its own method. Runs on elements and free atoms, which many crystals share, are mostly left out too. Machines differ, so like runs' times can differ severalfold. K-points are counted before symmetry."], "measured": [{"quantity": "Sommerfeld coefficient", "value": 6.32, "conditions": "by heat capacity, on a single crystal", "source": "Chamorro et al., 2021"}], "calculated": {"the local density approximation": [{"method": "LDA's bands alone, averaged over about 0.1 eV", "program": "our DFT code", "values": {"Sommerfeld coefficient": 3.41}, "minus_measured": {"Sommerfeld coefficient": -2.91}, "volume_above_measured_percent": -3.3, "vCPU_hours": 0.19, "longest_run": "Our DFT code, LDA single point with band energies (6 atoms, 7×7×7 k-mesh, bands at 150 k-points): 26 s on 4 vCPUs (Intel Xeon)"}], "GGAs": [{"method": "AM05's bands alone, averaged over about 0.1 eV", "program": "VASP 6.6.1", "values": {"Sommerfeld coefficient": 3.43}, "minus_measured": {"Sommerfeld coefficient": -2.89}, "volume_above_measured_percent": 0.0}, {"method": "BLYP's bands alone, averaged over about 0.1 eV", "program": "our DFT code", "values": {"Sommerfeld coefficient": 4.35}, "minus_measured": {"Sommerfeld coefficient": -1.97}, "volume_above_measured_percent": 15.3, "vCPU_hours": 0.22, "longest_run": "Our DFT code, BLYP relaxation (6 atoms, 576 k-points, 4 steps): 28 s on 4 vCPUs (Intel Xeon)"}, {"method": "PBE's bands alone, averaged over about 0.1 eV", "program": "our DFT code", "values": {"Sommerfeld coefficient": 3.84}, "minus_measured": {"Sommerfeld coefficient": -2.48}, "volume_above_measured_percent": 6.2, "vCPU_hours": 0.19, "longest_run": "Our DFT code, PBE relaxation (6 atoms, 9×9×9 k-mesh, 5 steps): 38 s on 4 vCPUs (Intel Xeon)"}, {"method": "PBEsol's bands alone, averaged over about 0.1 eV", "program": "our DFT code", "values": {"Sommerfeld coefficient": 3.52}, "minus_measured": {"Sommerfeld coefficient": -2.8}, "volume_above_measured_percent": -0.2, "vCPU_hours": 0.15, "longest_run": "Our DFT code, PBEsol single point with band energies (6 atoms, 7×7×7 k-mesh, bands at 150 k-points): 26 s on 4 vCPUs (Intel Xeon)"}, {"method": "revPBE's bands alone, averaged over about 0.1 eV", "program": "our DFT code", "values": {"Sommerfeld coefficient": 3.97}, "minus_measured": {"Sommerfeld coefficient": -2.35}, "volume_above_measured_percent": 8.9, "vCPU_hours": 0.16, "longest_run": "Our DFT code, revPBE relaxation (6 atoms, 256 k-points, 5 steps): 21 s on 4 vCPUs (Intel Xeon)"}, {"method": "RPBE's bands alone, averaged over about 0.1 eV", "program": "our DFT code", "values": {"Sommerfeld coefficient": 3.99}, "minus_measured": {"Sommerfeld coefficient": -2.33}, "volume_above_measured_percent": 10.1, "vCPU_hours": 0.25, "longest_run": "Our DFT code, RPBE relaxation (6 atoms, 576 k-points, 4 steps): 32 s on 4 vCPUs (Intel Xeon)"}], "GGAs with dispersion forces": [{"method": "BEEF-vdW's bands alone, averaged over about 0.1 eV", "program": "VASP 6.6.1", "values": {"Sommerfeld coefficient": 4.07}, "minus_measured": {"Sommerfeld coefficient": -2.25}, "volume_above_measured_percent": 10.4}, {"method": "optB86b-vdW's bands alone, averaged over about 0.1 eV", "program": "VASP 6.6.1", "values": {"Sommerfeld coefficient": 3.77}, "minus_measured": {"Sommerfeld coefficient": -2.55}, "volume_above_measured_percent": 2.8}, {"method": "optB88-vdW's bands alone, averaged over about 0.1 eV", "program": "VASP 6.6.1", "values": {"Sommerfeld coefficient": 3.89}, "minus_measured": {"Sommerfeld coefficient": -2.43}, "volume_above_measured_percent": 5.8}, {"method": "PBE+D3's bands alone, averaged over about 0.1 eV", "program": "our DFT code", "values": {"Sommerfeld coefficient": 3.54}, "minus_measured": {"Sommerfeld coefficient": -2.78}, "volume_above_measured_percent": 1.2, "vCPU_hours": 0.19, "longest_run": "Our DFT code, PBE+D3 relaxation (6 atoms, 9×9×9 k-mesh, 4 steps): 35 s on 4 vCPUs (Intel Xeon)"}, {"method": "rev-vdW-DF2's bands alone, averaged over about 0.1 eV", "program": "VASP 6.6.1", "values": {"Sommerfeld coefficient": 3.8}, "minus_measured": {"Sommerfeld coefficient": -2.52}, "volume_above_measured_percent": 3.5}, {"method": "revPBE+D3's bands alone, averaged over about 0.1 eV", "program": "our DFT code", "values": {"Sommerfeld coefficient": 3.44}, "minus_measured": {"Sommerfeld coefficient": -2.88}, "volume_above_measured_percent": -0.6, "vCPU_hours": 0.25, "longest_run": "Our DFT code, revPBE+D3 relaxation (6 atoms, 9×9×9 k-mesh, 4 steps): 34 s on 4 vCPUs (Intel Xeon)"}, {"method": "rVV10's bands alone, averaged over about 0.1 eV", "program": "VASP 6.6.1", "values": {"Sommerfeld coefficient": 3.98}, "minus_measured": {"Sommerfeld coefficient": -2.34}, "volume_above_measured_percent": 9.1}, {"method": "vdW-DF-cx's bands alone, averaged over about 0.1 eV", "program": "VASP 6.6.1", "values": {"Sommerfeld coefficient": 3.43}, "minus_measured": {"Sommerfeld coefficient": -2.89}, "volume_above_measured_percent": 0.6}, {"method": "vdW-DF2's bands alone, averaged over about 0.1 eV", "program": "VASP 6.6.1", "values": {"Sommerfeld coefficient": 4.62}, "minus_measured": {"Sommerfeld coefficient": -1.7}, "volume_above_measured_percent": 20.6}, {"method": "vdW-DF3-opt2's bands alone, averaged over about 0.1 eV", "program": "VASP 6.6.1", "values": {"Sommerfeld coefficient": 3.78}, "minus_measured": {"Sommerfeld coefficient": -2.54}, "volume_above_measured_percent": 3.0}], "meta-GGAs": [{"method": "LAK's bands alone, averaged over about 0.1 eV", "program": "VASP 6.6.1", "values": {"Sommerfeld coefficient": 4.2}, "minus_measured": {"Sommerfeld coefficient": -2.12}, "volume_above_measured_percent": 15.6}, {"method": "MS2's bands alone, averaged over about 0.1 eV", "program": "VASP 6.6.1", "values": {"Sommerfeld coefficient": 3.34}, "minus_measured": {"Sommerfeld coefficient": -2.98}, "volume_above_measured_percent": -1.0}, {"method": "OFR2's bands alone, averaged over about 0.1 eV", "program": "VASP 6.6.1", "values": {"Sommerfeld coefficient": 3.49}, "minus_measured": {"Sommerfeld coefficient": -2.83}, "volume_above_measured_percent": 0.4}, {"method": "revTPSS's bands alone, averaged over about 0.1 eV", "program": "VASP 6.6.1", "values": {"Sommerfeld coefficient": 3.39}, "minus_measured": {"Sommerfeld coefficient": -2.93}, "volume_above_measured_percent": -0.1}, {"method": "r²SCAN's bands alone, averaged over about 0.1 eV", "program": "our DFT code", "values": {"Sommerfeld coefficient": 3.53}, "minus_measured": {"Sommerfeld coefficient": -2.79}, "volume_above_measured_percent": 3.0, "vCPU_hours": 0.23, "longest_run": "Our DFT code, r²SCAN single point with band energies (6 atoms, 7×7×7 k-mesh, bands at 150 k-points): 17 s on 4 vCPUs (AMD EPYC)"}, {"method": "r²SCAN's bands alone, averaged over about 0.1 eV", "program": "VASP 6.6.1", "values": {"Sommerfeld coefficient": 3.69}, "minus_measured": {"Sommerfeld coefficient": -2.63}, "volume_above_measured_percent": 3.1}, {"method": "r²SCAN+D3's bands alone, averaged over about 0.1 eV", "program": "our DFT code", "values": {"Sommerfeld coefficient": 3.43}, "minus_measured": {"Sommerfeld coefficient": -2.89}, "volume_above_measured_percent": 0.8, "vCPU_hours": 0.24, "longest_run": "Our DFT code, r²SCAN+D3 single point with band energies (6 atoms, 7×7×7 k-mesh, bands at 150 k-points): 29 s on 4 vCPUs (Intel Xeon)"}, {"method": "r²SCAN+D4's bands alone, averaged over about 0.1 eV", "program": "our DFT code", "values": {"Sommerfeld coefficient": 3.47}, "minus_measured": {"Sommerfeld coefficient": -2.85}, "volume_above_measured_percent": 1.7, "vCPU_hours": 0.23, "longest_run": "Our DFT code, r²SCAN+D4 single point (12 atoms, 108 k-points, spin-polarised, light settings): 26 s on 4 vCPUs (Intel Xeon)"}, {"method": "r²SCAN+rVV10's bands alone, averaged over about 0.1 eV", "program": "our DFT code", "values": {"Sommerfeld coefficient": 3.43}, "minus_measured": {"Sommerfeld coefficient": -2.89}, "volume_above_measured_percent": 0.9, "vCPU_hours": 0.17, "longest_run": "Our DFT code, r²SCAN+rVV10 single point (12 atoms, 108 k-points, spin-polarised, light settings): 24 s on 4 vCPUs (Intel Xeon 6975P-C)"}, {"method": "SCAN's bands alone, averaged over about 0.1 eV", "program": "VASP 6.6.1", "values": {"Sommerfeld coefficient": 3.64}, "minus_measured": {"Sommerfeld coefficient": -2.68}, "volume_above_measured_percent": 1.7}]}}